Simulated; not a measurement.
{"formula": "AlAs", "space_group": "F-43m", "property": "thermal expansion", "units": {"linear thermal expansion": "10⁻⁶/K"}, "notes": ["The starting structure is a measured one from the Crystallography Open Database, with 2 atoms in the primitive cell.", "A method without structure_from relaxed the crystal itself. Its time sums all of its runs on this crystal, with any search of magnetic orders. A method with structure_from starts from that ground state, whose runs its time leaves out, and so does one with relaxed_again_from, which then relaxes the crystal by its own method. Runs on elements and free atoms, which many crystals share, are mostly left out too. Machines differ, so like runs' times can differ severalfold. K-points are counted before symmetry."], "notes_on_several_methods": [{"methods": "all", "note": "This first-order formula was chosen here over the full quasi-harmonic one because it matched measured expansions better, and this crystal may have been among those compared."}], "measured": [{"quantity": "linear thermal expansion", "value": 4.28, "conditions": "at 300 K", "source": "quoted by Adachi, Properties of Semiconductor Alloys, 2009"}], "calculated": {"learned potentials": [{"method": "PET-MAD, quasi-harmonic to first order, on a structure that the potential relaxed and DFT didn't, at 300 K", "program": "the learned potential PET-MAD", "relaxed_again_from": "r²SCAN", "calculation": "quasi-harmonic phonons in a learned potential", "values": {"linear thermal expansion": 4.99}, "minus_measured": {"linear thermal expansion": 0.71}, "vCPU_hours": 0.04, "longest_run": "The learned potential PET-MAD, relaxation, and quasi-harmonic phonons in supercells (2-atom unit cell): 23 s on 4 vCPUs (AMD EPYC)"}, {"method": "PET-OMAD, quasi-harmonic to first order, on a structure that the potential relaxed and DFT didn't, at 300 K", "program": "the learned potential PET-OMAD", "relaxed_again_from": "r²SCAN", "calculation": "quasi-harmonic phonons in a learned potential", "values": {"linear thermal expansion": 3.69}, "minus_measured": {"linear thermal expansion": -0.59}, "vCPU_hours": 0.029, "longest_run": "The learned potential PET-OMAD, relaxation, and quasi-harmonic phonons in supercells (2-atom unit cell): 17 s on 4 vCPUs (AMD EPYC)"}, {"method": "PET-OMat, quasi-harmonic to first order, on a structure that the potential relaxed and DFT didn't, at 300 K", "program": "the learned potential PET-OMat", "relaxed_again_from": "r²SCAN", "calculation": "quasi-harmonic phonons in a learned potential", "values": {"linear thermal expansion": 3.59}, "minus_measured": {"linear thermal expansion": -0.69}, "vCPU_hours": 0.03, "longest_run": "The learned potential PET-OMat, relaxation, and quasi-harmonic phonons in supercells (2-atom unit cell): 17 s on 4 vCPUs (AMD EPYC)"}], "GGAs": [{"method": "PBEsol, quasi-harmonic to first order, at 300 K, on the crystal relaxed again in that", "program": "The DFT code; the learned potential PET-OMAD; the learned potential PET-MAD; the learned potential PET-OMat", "relaxed_again_from": "r²SCAN", "calculation": "quasi-harmonic phonons", "notes": ["Learned potentials only chose its wavevectors and screened its stability."], "values": {"linear thermal expansion": 4.02}, "minus_measured": {"linear thermal expansion": -0.26}, "vCPU_hours": 0.77, "longest_run": "PBEsol single point (12 atoms, 100 k-points): 26 s on 4 vCPUs (Intel Xeon)"}], "meta-GGAs": [{"method": "r²SCAN, quasi-harmonic to first order, at 300 K", "program": "The DFT code; the learned potential PET-OMAD; the learned potential PET-MAD; the learned potential PET-OMat", "structure_from": "r²SCAN", "calculation": "quasi-harmonic phonons", "notes": ["Learned potentials only chose its wavevectors and screened its stability."], "values": {"linear thermal expansion": 4.49}, "minus_measured": {"linear thermal expansion": 0.21}, "vCPU_hours": 1.7, "longest_run": "r²SCAN single point (12 atoms, 90 k-points): 48 s on 4 vCPUs (Intel Xeon)"}]}}